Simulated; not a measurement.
{"formula": "Cu2MnAl", "space_group": "Fm-3m", "property": "magnetic order and moments", "units": {"net spin moment": "μB per formula unit"}, "notes": ["A real order can be non-collinear, or repeat over a longer distance than any of the few arrangements that are calculated.", "A measured moment includes the orbital part, which a calculation without spin–orbit coupling leaves out.", "The measured volume is a single paper's, mostly at room temperature, and other papers' can differ from it by 1 or 2%.", "A ground state's magnetic order is among collinear orders.", "A ground state's net spin moment is of the spins alone.", "A hybrid's magnetic order is among a few collinear orders from r²SCAN's search.", "The starting structure is a measured one from the Crystallography Open Database, with 4 atoms in the primitive cell.", "Each ground state has the lowest of a few collinear magnetic orders, which needn't be the real crystal's.", "A method without structure_from relaxed the crystal itself. Its time sums all of its runs on this crystal, with any search of magnetic orders. A method with structure_from starts from that ground state, whose runs its time leaves out, and so does one with relaxed_again_from, which then relaxes the crystal by its own method. Runs on elements and free atoms, which many crystals share, are mostly left out too. Machines differ, so like runs' times can differ severalfold. K-points are counted before symmetry."], "measured": [{"quantity": "magnetic order", "value": "ferromagnetic", "conditions": "at 4 K, by vibrating-sample magnetometry, on single crystals", "source": "Neubauer et al., arXiv:1207.2803, 2012"}, {"quantity": "net moment", "value": 3.6, "conditions": "roughly, at 4 K, by vibrating-sample magnetometry, on single crystals", "source": "Neubauer et al., arXiv:1207.2803, 2012"}], "calculated": {"the local density approximation": [{"method": "LDA", "program": "our DFT code", "values": {"magnetic order": "ferromagnetic", "net spin moment": 3.26}, "minus_measured": {"net spin moment": -0.34}, "volume_above_measured_percent": -9.2, "vCPU_hours": 0.092, "longest_run": "Our DFT code, LDA single point (16 atoms, 216 k-points, spin-polarised, light settings): 12 s on 4 vCPUs (AMD EPYC)"}], "GGAs": [{"method": "AM05", "program": "VASP 6.6.1", "values": {"magnetic order": "ferromagnetic", "net spin moment": 3.43}, "minus_measured": {"net spin moment": -0.17}, "volume_above_measured_percent": -5.3}, {"method": "BLYP", "program": "our DFT code", "values": {"magnetic order": "ferromagnetic", "net spin moment": 3.48}, "minus_measured": {"net spin moment": -0.12}, "volume_above_measured_percent": 3.4, "vCPU_hours": 0.41, "longest_run": "Our DFT code, BLYP relaxation (16 atoms, 384 k-points, spin-polarised, 6 steps): 43 s on 16 vCPUs (AMD EPYC)"}, {"method": "PBE", "program": "VASP 6.6.1", "values": {"magnetic order": "ferromagnetic", "net spin moment": 3.52}, "minus_measured": {"net spin moment": -0.08}, "volume_above_measured_percent": -0.7}, {"method": "PBE", "program": "our DFT code", "values": {"magnetic order": "ferromagnetic", "net spin moment": 3.5}, "minus_measured": {"net spin moment": -0.1}, "volume_above_measured_percent": -1.0, "vCPU_hours": 0.13, "longest_run": "Our DFT code, PBE single point with band energies (4 atoms, 16×16×16 k-mesh, bands at 145 k-points, spin-polarised): 12 s on 4 vCPUs (AMD EPYC)"}, {"method": "PBEsol", "program": "our DFT code", "values": {"magnetic order": "ferromagnetic", "net spin moment": 3.42}, "minus_measured": {"net spin moment": -0.18}, "volume_above_measured_percent": -5.4, "vCPU_hours": 0.11, "longest_run": "Our DFT code, PBEsol single point (16 atoms, 216 k-points, spin-polarised, light settings): 14 s on 4 vCPUs (AMD EPYC)"}, {"method": "PBEsol", "program": "VASP 6.6.1", "values": {"magnetic order": "ferromagnetic", "net spin moment": 3.42}, "minus_measured": {"net spin moment": -0.18}, "volume_above_measured_percent": -5.2}, {"method": "revPBE", "program": "our DFT code", "values": {"magnetic order": "ferromagnetic", "net spin moment": 3.57}, "minus_measured": {"net spin moment": -0.03}, "volume_above_measured_percent": 1.6, "vCPU_hours": 0.14, "longest_run": "Our DFT code, revPBE relaxation (8 atoms, 392 k-points, spin-polarised, 6 steps): 13 s on 4 vCPUs (AMD EPYC)"}, {"method": "RPBE", "program": "our DFT code", "values": {"magnetic order": "ferromagnetic", "net spin moment": 3.6}, "minus_measured": {"net spin moment": 0.0}, "volume_above_measured_percent": 2.5, "vCPU_hours": 0.13, "longest_run": "Our DFT code, RPBE relaxation (8 atoms, 392 k-points, spin-polarised, 6 steps): 12 s on 4 vCPUs (AMD EPYC)"}], "GGAs with dispersion forces": [{"method": "BEEF-vdW", "program": "VASP 6.6.1", "values": {"magnetic order": "ferromagnetic", "net spin moment": 3.65}, "minus_measured": {"net spin moment": 0.05}, "volume_above_measured_percent": 1.7}, {"method": "optB86b-vdW", "program": "VASP 6.6.1", "values": {"magnetic order": "ferromagnetic", "net spin moment": 3.47}, "minus_measured": {"net spin moment": -0.13}, "volume_above_measured_percent": -2.9}, {"method": "optB88-vdW", "program": "VASP 6.6.1", "values": {"magnetic order": "ferromagnetic", "net spin moment": 3.48}, "minus_measured": {"net spin moment": -0.12}, "volume_above_measured_percent": -1.4}, {"method": "PBE+D3", "program": "our DFT code", "values": {"magnetic order": "ferromagnetic", "net spin moment": 3.43}, "minus_measured": {"net spin moment": -0.17}, "volume_above_measured_percent": -5.3, "vCPU_hours": 0.099, "longest_run": "Our DFT code, PBE+D3 single point (16 atoms, 216 k-points, spin-polarised, light settings): 13 s on 4 vCPUs (AMD EPYC)"}, {"method": "rev-vdW-DF2", "program": "VASP 6.6.1", "values": {"magnetic order": "ferromagnetic", "net spin moment": 3.46}, "minus_measured": {"net spin moment": -0.14}, "volume_above_measured_percent": -2.7}, {"method": "revPBE+D3", "program": "our DFT code", "values": {"magnetic order": "ferromagnetic", "net spin moment": 3.43}, "minus_measured": {"net spin moment": -0.17}, "volume_above_measured_percent": -7.0, "vCPU_hours": 0.13, "longest_run": "Our DFT code, revPBE+D3 relaxation (8 atoms, 392 k-points, spin-polarised, 6 steps): 11 s on 4 vCPUs (AMD EPYC)"}, {"method": "rVV10", "program": "VASP 6.6.1", "values": {"magnetic order": "ferromagnetic", "net spin moment": 3.43}, "minus_measured": {"net spin moment": -0.17}, "volume_above_measured_percent": -0.4}, {"method": "vdW-DF-cx", "program": "VASP 6.6.1", "values": {"magnetic order": "ferromagnetic", "net spin moment": 3.46}, "minus_measured": {"net spin moment": -0.14}, "volume_above_measured_percent": -4.0}, {"method": "vdW-DF2", "program": "VASP 6.6.1", "values": {"magnetic order": "ferromagnetic", "net spin moment": 3.53}, "minus_measured": {"net spin moment": -0.07}, "volume_above_measured_percent": 5.8}, {"method": "vdW-DF3-opt2", "program": "VASP 6.6.1", "values": {"magnetic order": "ferromagnetic", "net spin moment": 3.45}, "minus_measured": {"net spin moment": -0.15}, "volume_above_measured_percent": -3.1}], "meta-GGAs": [{"method": "LAK", "program": "VASP 6.6.1", "values": {"magnetic order": "ferromagnetic", "net spin moment": 3.89}, "minus_measured": {"net spin moment": 0.29}, "volume_above_measured_percent": 2.7}, {"method": "MS2", "program": "VASP 6.6.1", "notes": ["In our tests on magnetic metals, MS2's runs in VASP on one structure settled in states up to 0.17 eV per atom apart."], "values": {"magnetic order": "ferromagnetic", "net spin moment": 3.66}, "minus_measured": {"net spin moment": 0.06}, "volume_above_measured_percent": -3.8}, {"method": "revTPSS", "program": "VASP 6.6.1", "values": {"magnetic order": "ferromagnetic", "net spin moment": 3.53}, "minus_measured": {"net spin moment": -0.07}, "volume_above_measured_percent": -4.7}, {"method": "r²SCAN", "program": "our DFT code", "notes": ["In our tests r²SCAN made most magnetic metals' net moments too large, a few by over half. A weak moment can be several times too large, and even a large one may not be real."], "values": {"magnetic order": "ferromagnetic", "net spin moment": 3.78}, "minus_measured": {"net spin moment": 0.18}, "volume_above_measured_percent": -2.2, "vCPU_hours": 0.43, "longest_run": "Our DFT code, r²SCAN relaxation (8 atoms, 392 k-points, spin-polarised, 5 steps): 18 s on 16 vCPUs (AMD EPYC)"}, {"method": "r²SCAN", "program": "VASP 6.6.1", "notes": ["In our tests r²SCAN made most magnetic metals' net moments too large, a few by over half. A weak moment can be several times too large, and even a large one may not be real."], "values": {"magnetic order": "ferromagnetic", "net spin moment": 3.76}, "minus_measured": {"net spin moment": 0.16}, "volume_above_measured_percent": -2.3}, {"method": "r²SCAN", "program": "ABINIT 10.8.3", "qualified_as": {"magnetic order": "undecided"}, "notes": ["In our tests r²SCAN made most magnetic metals' net moments too large, a few by over half. A weak moment can be several times too large, and even a large one may not be real."], "caution": "Some of these results are doubtful; see the notes after them.", "values": {"magnetic order": "ferromagnetic", "net spin moment": 3.76}, "minus_measured": {"net spin moment": 0.16}, "volume_above_measured_percent": -1.9, "notes_on_the_results": {"notes": ["Started afresh as the opposed orders were, parallel spins lie at −2199 meV per Mn too, with another filling of the orbitals. So the differences from parallel spins in the list aren't couplings of the spins and aren't counted as such, and the order is in doubt."]}}, {"method": "r²SCAN+D3", "program": "our DFT code", "notes": ["In our tests, without D3, r²SCAN made most magnetic metals' net moments too large, a few by over half. A weak moment can be several times too large, and even a large one may not be real."], "values": {"magnetic order": "ferromagnetic", "net spin moment": 3.75}, "minus_measured": {"net spin moment": 0.15}, "volume_above_measured_percent": -4.1, "vCPU_hours": 0.42, "longest_run": "Our DFT code, r²SCAN+D3 single point (8 atoms, 864 k-points, spin-polarised): 24 s on 4 vCPUs (AMD EPYC)"}, {"method": "r²SCAN+D4", "program": "our DFT code", "notes": ["In our tests, without D4, r²SCAN made most magnetic metals' net moments too large, a few by over half. A weak moment can be several times too large, and even a large one may not be real."], "values": {"magnetic order": "ferromagnetic", "net spin moment": 3.76}, "minus_measured": {"net spin moment": 0.16}, "volume_above_measured_percent": -3.4, "vCPU_hours": 0.49, "longest_run": "Our DFT code, r²SCAN+D4 relaxation (16 atoms, 432 k-points, spin-polarised, 5 steps): 23 s on 16 vCPUs (AMD EPYC)"}, {"method": "r²SCAN+rVV10", "program": "our DFT code", "notes": ["In our tests, without rVV10, r²SCAN made most magnetic metals' net moments too large, a few by over half. A weak moment can be several times too large, and even a large one may not be real."], "values": {"magnetic order": "ferromagnetic", "net spin moment": 3.77}, "minus_measured": {"net spin moment": 0.17}, "volume_above_measured_percent": -3.2, "vCPU_hours": 0.59, "longest_run": "Our DFT code, r²SCAN+rVV10 relaxation (4 atoms, 16×16×16 k-mesh, spin-polarised, 4 steps): 31 s on 16 vCPUs (Intel Xeon)"}, {"method": "SCAN", "program": "VASP 6.6.1", "values": {"magnetic order": "ferromagnetic", "net spin moment": 3.76}, "minus_measured": {"net spin moment": 0.16}, "volume_above_measured_percent": -4.0}], "hybrid functionals": [{"method": "B3LYP", "program": "our DFT code", "qualified_as": {"magnetic order": "undecided"}, "notes": ["In a magnetic alloy or element, B3LYP has several states of the d orbitals, and one of lower symmetry may lie below this one. In our tests in HSE06 one did in four of eight such metals, by 0.04 to 0.21 eV per atom. Opposed spins can themselves lower the symmetry and reach such a state, so the difference between the two orders may be off by as much."], "values": {"magnetic order": "ferromagnetic", "net spin moment": 3.63}, "minus_measured": {"net spin moment": 0.03}, "volume_above_measured_percent": 4.3, "vCPU_hours": 9.5, "longest_run": "Our DFT code, B3LYP relaxation (8 atoms, 216 k-points, spin-polarised, 5 steps): 18 min on 16 vCPUs (AMD EPYC)"}, {"method": "HSE06", "program": "our DFT code", "qualified_as": {"magnetic order": "undecided"}, "notes": ["In a magnetic alloy or element, HSE06 has several states of the d orbitals, and one of lower symmetry may lie below this one. In our tests in HSE06 one did in four of eight such metals, by 0.04 to 0.21 eV per atom. Opposed spins can themselves lower the symmetry and reach such a state, so the difference between the two orders may be off by as much."], "values": {"magnetic order": "ferromagnetic", "net spin moment": 4.15}, "minus_measured": {"net spin moment": 0.55}, "volume_above_measured_percent": 3.4, "vCPU_hours": 5.1, "longest_run": "Our DFT code, HSE06 relaxation (8 atoms, 216 k-points, spin-polarised, 5 steps): 7.4 min on 16 vCPUs (Intel Xeon)"}, {"method": "HSE06+D3", "program": "our DFT code", "qualified_as": {"magnetic order": "undecided"}, "notes": ["In a magnetic alloy or element, HSE06+D3 has several states of the d orbitals, and one of lower symmetry may lie below this one. In our tests in HSE06 one did in four of eight such metals, by 0.04 to 0.21 eV per atom. Opposed spins can themselves lower the symmetry and reach such a state, so the difference between the two orders may be off by as much."], "values": {"magnetic order": "ferromagnetic", "net spin moment": 4.04}, "minus_measured": {"net spin moment": 0.44}, "volume_above_measured_percent": -2.7, "vCPU_hours": 3.7, "longest_run": "Our DFT code, HSE06+D3 relaxation (8 atoms, 216 k-points, spin-polarised, 4 steps): 4.8 min on 16 vCPUs (AMD EPYC)"}, {"method": "HSEsol", "program": "our DFT code", "qualified_as": {"magnetic order": "undecided"}, "notes": ["In a magnetic alloy or element, HSEsol has several states of the d orbitals, and one of lower symmetry may lie below this one. In our tests in HSE06 one did in four of eight such metals, by 0.04 to 0.21 eV per atom. Opposed spins can themselves lower the symmetry and reach such a state, so the difference between the two orders may be off by as much."], "values": {"magnetic order": "ferromagnetic", "net spin moment": 4.09}, "minus_measured": {"net spin moment": 0.49}, "volume_above_measured_percent": -0.2, "vCPU_hours": 3.8, "longest_run": "Our DFT code, HSEsol relaxation (8 atoms, 216 k-points, spin-polarised, 4 steps): 4.5 min on 16 vCPUs (AMD EPYC)"}, {"method": "PBE0", "program": "our DFT code", "qualified_as": {"magnetic order": "undecided"}, "notes": ["In a magnetic alloy or element, PBE0 has several states of the d orbitals, and one of lower symmetry may lie below this one. In our tests in HSE06 one did in four of eight such metals, by 0.04 to 0.21 eV per atom. Opposed spins can themselves lower the symmetry and reach such a state, so the difference between the two orders may be off by as much."], "values": {"magnetic order": "ferromagnetic", "net spin moment": 4.11}, "minus_measured": {"net spin moment": 0.51}, "volume_above_measured_percent": 3.1, "vCPU_hours": 6.1, "longest_run": "Our DFT code, PBE0 relaxation (8 atoms, 216 k-points, spin-polarised, 5 steps): 9.2 min on 16 vCPUs (Intel Xeon)"}, {"method": "r²SCAN0", "program": "our DFT code", "qualified_as": {"magnetic order": "undecided", "net spin moment": "in its own antiferromagnetic order"}, "notes": ["In a magnetic alloy or element, r²SCAN0 has several states of the d orbitals, and one of lower symmetry may lie below this one. In our tests in HSE06 one did in four of eight such metals, by 0.04 to 0.21 eV per atom. Opposed spins can themselves lower the symmetry and reach such a state, so the difference between the two orders may be off by as much."], "values": {"magnetic order": "antiferromagnetic", "net spin moment": 0.0}, "minus_measured": {"net spin moment": -3.6}, "volume_above_measured_percent": 2.5, "vCPU_hours": 4.6, "longest_run": "Our DFT code, r²SCAN0 relaxation (8 atoms, 216 k-points, spin-polarised, 6 steps): 6.4 min on 16 vCPUs (AMD EPYC)"}, {"method": "r²SCANh", "program": "our DFT code", "qualified_as": {"magnetic order": "undecided"}, "notes": ["In a magnetic alloy or element, r²SCANh has several states of the d orbitals, and one of lower symmetry may lie below this one. In our tests in HSE06 one did in four of eight such metals, by 0.04 to 0.21 eV per atom. Opposed spins can themselves lower the symmetry and reach such a state, so the difference between the two orders may be off by as much."], "values": {"magnetic order": "ferromagnetic", "net spin moment": 3.67}, "minus_measured": {"net spin moment": 0.07}, "volume_above_measured_percent": -1.4, "vCPU_hours": 3.9, "longest_run": "Our DFT code, r²SCANh relaxation (8 atoms, 216 k-points, spin-polarised, 4 steps): 4.0 min on 16 vCPUs (AMD EPYC)"}]}, "without_a_value": [{"methods": ["PBE+U in our DFT code"], "why": "Our set-up doesn't run it: PBE+U's Hubbard U and elements' energies were fitted to oxides, and don't hold in an alloy."}, {"methods": ["r²SCAN-L in VASP"], "why": "Our set-up doesn't run it."}, {"methods": ["OFR2 in VASP"], "why": "It gave no result. The electrons settled in another state when the bands were calculated."}]}